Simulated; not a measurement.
{"formula": "Sr", "space_group": "Fm-3m", "property": "cell", "units": {"volume": "Å³ per atom", "a": "Å"}, "notes": ["The measured volume is a single paper's, mostly at room temperature, and other papers' can differ from it by 1 or 2%.", "A calculated cell leaves out zero-point and thermal expansion, unless its method names them.", "The starting structure is a measured one from the Crystallography Open Database, with 1 atom in the primitive cell.", "Each ground state has the lowest of a few collinear magnetic orders, which needn't be the real crystal's.", "A method without structure_from relaxed the crystal itself. Its time sums all of its runs on this crystal, with any search of magnetic orders. A method with structure_from starts from that ground state, whose runs its time leaves out, and so does one with relaxed_again_from, which then relaxes the crystal by its own method. Runs on elements and free atoms, which many crystals share, are mostly left out too. Machines differ, so like runs' times can differ severalfold. K-points are counted before symmetry."], "measured": [{"quantity": "volume", "value": 56.33, "conditions": "at an unlisted temperature", "source": "Wyckoff, Crystal Structures, volume 1, 1963; COD 9008484"}, {"quantity": "a", "value": 6.085, "conditions": "at an unlisted temperature", "source": "Wyckoff, Crystal Structures, volume 1, 1963; COD 9008484"}], "calculated": {"the local density approximation": [{"method": "LDA", "program": "our DFT code", "values": {"volume": 48.56, "a": 5.791}, "minus_measured": {"volume": -7.77, "a": -0.294}, "volume_above_measured_percent": -13.8, "magnetic_order": "none", "vCPU_hours": 0.012, "longest_run": "Our DFT code, LDA relaxation (1 atom, 16×16×16 k-mesh, 4 steps): 5 s on 4 vCPUs (AMD EPYC)"}], "GGAs": [{"method": "AM05", "program": "VASP 6.6.1", "values": {"volume": 53.41, "a": 5.978}, "minus_measured": {"volume": -2.92, "a": -0.107}, "volume_above_measured_percent": -5.2, "magnetic_order": "none"}, {"method": "BLYP", "program": "our DFT code", "values": {"volume": 56.09, "a": 6.076}, "minus_measured": {"volume": -0.24, "a": -0.009}, "volume_above_measured_percent": -0.4, "magnetic_order": "none", "vCPU_hours": 0.01, "longest_run": "Our DFT code, BLYP relaxation (1 atom, 12×12×12 k-mesh, 4 steps): 3 s on 4 vCPUs (AMD EPYC)"}, {"method": "PBE", "program": "our DFT code", "values": {"volume": 54.74, "a": 6.027}, "minus_measured": {"volume": -1.59, "a": -0.058}, "volume_above_measured_percent": -2.8, "magnetic_order": "none", "vCPU_hours": 0.032, "longest_run": "Our DFT code, PBE relaxation (1 atom, 12×12×12 k-mesh, spin-polarised, 5 steps): 17 s on 4 vCPUs (Intel Xeon)"}, {"method": "PBEsol", "program": "our DFT code", "values": {"volume": 51.86, "a": 5.92}, "minus_measured": {"volume": -4.47, "a": -0.165}, "volume_above_measured_percent": -7.9, "magnetic_order": "none", "vCPU_hours": 0.03, "longest_run": "Our DFT code, PBEsol relaxation (1 atom, 12×12×12 k-mesh, spin-polarised, 6 steps): 14 s on 4 vCPUs (Intel Xeon)"}, {"method": "revPBE", "program": "our DFT code", "values": {"volume": 57.49, "a": 6.126}, "minus_measured": {"volume": 1.16, "a": 0.041}, "volume_above_measured_percent": 2.1, "magnetic_order": "ferromagnetic, undecided", "vCPU_hours": 0.054, "longest_run": "Our DFT code, revPBE relaxation (1 atom, 15×15×15 k-mesh, spin-polarised, 2 steps): 14 s on 4 vCPUs (Intel Xeon)"}, {"method": "RPBE", "program": "our DFT code", "values": {"volume": 58.33, "a": 6.156}, "minus_measured": {"volume": 2.0, "a": 0.071}, "volume_above_measured_percent": 3.5, "magnetic_order": "ferromagnetic, undecided", "vCPU_hours": 0.042, "longest_run": "Our DFT code, RPBE single point with band energies (1 atom, 15×15×15 k-mesh, bands at 132 k-points, spin-polarised): 11 s on 4 vCPUs (Intel Xeon)"}], "GGAs with dispersion forces": [{"method": "BEEF-vdW", "program": "VASP 6.6.1", "values": {"volume": 55.62, "a": 6.059}, "minus_measured": {"volume": -0.71, "a": -0.026}, "volume_above_measured_percent": -1.3, "magnetic_order": "none"}, {"method": "optB86b-vdW", "program": "VASP 6.6.1", "values": {"volume": 52.14, "a": 5.93}, "minus_measured": {"volume": -4.19, "a": -0.155}, "volume_above_measured_percent": -7.4, "magnetic_order": "none"}, {"method": "optB88-vdW", "program": "VASP 6.6.1", "values": {"volume": 52.0, "a": 5.925}, "minus_measured": {"volume": -4.33, "a": -0.16}, "volume_above_measured_percent": -7.7, "magnetic_order": "none"}, {"method": "PBE+D3", "program": "our DFT code", "values": {"volume": 52.11, "a": 5.929}, "minus_measured": {"volume": -4.22, "a": -0.156}, "volume_above_measured_percent": -7.5, "magnetic_order": "none", "vCPU_hours": 0.033, "longest_run": "Our DFT code, PBE+D3 relaxation (1 atom, 12×12×12 k-mesh, spin-polarised, 6 steps): 16 s on 4 vCPUs (Intel Xeon)"}, {"method": "rev-vdW-DF2", "program": "VASP 6.6.1", "values": {"volume": 52.33, "a": 5.938}, "minus_measured": {"volume": -4.0, "a": -0.147}, "volume_above_measured_percent": -7.1, "magnetic_order": "none"}, {"method": "revPBE+D3", "program": "our DFT code", "values": {"volume": 52.75, "a": 5.953}, "minus_measured": {"volume": -3.58, "a": -0.132}, "volume_above_measured_percent": -6.3, "magnetic_order": "none", "vCPU_hours": 0.043, "longest_run": "Our DFT code, revPBE+D3 relaxation (1 atom, 12×12×12 k-mesh, spin-polarised, 5 steps): 20 s on 4 vCPUs (Intel Xeon)"}, {"method": "rVV10", "program": "VASP 6.6.1", "values": {"volume": 52.48, "a": 5.943}, "minus_measured": {"volume": -3.85, "a": -0.142}, "volume_above_measured_percent": -6.8, "magnetic_order": "none"}, {"method": "vdW-DF-cx", "program": "VASP 6.6.1", "values": {"volume": 52.16, "a": 5.931}, "minus_measured": {"volume": -4.17, "a": -0.154}, "volume_above_measured_percent": -7.4, "magnetic_order": "none"}, {"method": "vdW-DF2", "program": "VASP 6.6.1", "values": {"volume": 54.46, "a": 6.017}, "minus_measured": {"volume": -1.87, "a": -0.068}, "volume_above_measured_percent": -3.3, "magnetic_order": "none"}, {"method": "vdW-DF3-opt2", "program": "VASP 6.6.1", "values": {"volume": 51.81, "a": 5.918}, "minus_measured": {"volume": -4.52, "a": -0.167}, "volume_above_measured_percent": -8.0, "magnetic_order": "none"}], "meta-GGAs": [{"method": "LAK", "program": "VASP 6.6.1", "values": {"volume": 57.2, "a": 6.116}, "minus_measured": {"volume": 0.87, "a": 0.031}, "volume_above_measured_percent": 1.5, "magnetic_order": "none"}, {"method": "MS2", "program": "VASP 6.6.1", "values": {"volume": 54.22, "a": 6.008}, "minus_measured": {"volume": -2.11, "a": -0.077}, "volume_above_measured_percent": -3.7, "magnetic_order": "none"}, {"method": "OFR2", "program": "VASP 6.6.1", "values": {"volume": 54.26, "a": 6.01}, "minus_measured": {"volume": -2.07, "a": -0.075}, "volume_above_measured_percent": -3.7, "magnetic_order": "none"}, {"method": "revTPSS", "program": "VASP 6.6.1", "values": {"volume": 54.2, "a": 6.007}, "minus_measured": {"volume": -2.13, "a": -0.078}, "volume_above_measured_percent": -3.8, "magnetic_order": "none"}], "hybrid functionals": [{"method": "B3LYP", "program": "our DFT code", "values": {"volume": 56.17, "a": 6.079}, "minus_measured": {"volume": -0.16, "a": -0.006}, "volume_above_measured_percent": -0.3, "magnetic_order": "none", "vCPU_hours": 0.52, "longest_run": "Our DFT code, B3LYP relaxation (1 atom, 9×9×9 k-mesh, 5 steps): 22 s on 16 vCPUs (AMD EPYC)"}, {"method": "HSE06", "program": "our DFT code", "values": {"volume": 57.09, "a": 6.112}, "minus_measured": {"volume": 0.76, "a": 0.027}, "volume_above_measured_percent": 1.4, "magnetic_order": "ferromagnetic, too faint to trust", "vCPU_hours": 0.82, "longest_run": "Our DFT code, HSE06 relaxation (1 atom, 9×9×9 k-mesh, spin-polarised, 4 steps): 1.7 min on 16 vCPUs (AMD EPYC)"}, {"method": "HSE06+D3", "program": "our DFT code", "values": {"volume": 53.06, "a": 5.965}, "minus_measured": {"volume": -3.27, "a": -0.12}, "volume_above_measured_percent": -5.8, "magnetic_order": "ferromagnetic, too faint to trust", "vCPU_hours": 1.1, "longest_run": "Our DFT code, HSE06+D3 relaxation (1 atom, 9×9×9 k-mesh, spin-polarised, 5 steps): 1.9 min on 16 vCPUs (AMD EPYC)"}, {"method": "HSEsol", "program": "our DFT code", "values": {"volume": 54.93, "a": 6.034}, "minus_measured": {"volume": -1.4, "a": -0.051}, "volume_above_measured_percent": -2.5, "magnetic_order": "ferromagnetic, too faint to trust", "vCPU_hours": 0.8, "longest_run": "Our DFT code, HSEsol relaxation (1 atom, 9×9×9 k-mesh, spin-polarised, 5 steps): 83 s on 16 vCPUs (AMD EPYC)"}, {"method": "PBE0", "program": "our DFT code", "values": {"volume": 55.71, "a": 6.063}, "minus_measured": {"volume": -0.62, "a": -0.022}, "volume_above_measured_percent": -1.1, "magnetic_order": "none", "vCPU_hours": 0.46, "longest_run": "Our DFT code, PBE0 single point (1 atom, 9×9×9 k-mesh, spin-polarised): 34 s on 16 vCPUs (AMD EPYC)"}]}, "without_a_value": [{"methods": ["SCAN in VASP"], "why": "It gave no result. The electrons did not reach self-consistency."}, {"methods": ["AFQMC on the volume, on r²SCAN in our DFT code"], "why": "Our set-up doesn't run it: As it's set up here, AFQMC walks closed shells at one k-point, so it takes only an insulator without moments, and this crystal isn't one."}]}